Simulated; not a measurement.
{"formula": "OsO2", "space_group": "P4_2/mnm", "property": "Sommerfeld coefficient", "units": {"Sommerfeld coefficient": "mJ/(mol K²)"}, "notes": ["A measured coefficient includes the enhancement of the electrons' mass by phonons and by spin fluctuations.", "The measured volume is a single paper's, mostly at room temperature, and other papers' can differ from it by 1 or 2%.", "A value from a ground state's bands leaves out spin–orbit coupling.", "The starting structure is a measured one from the Crystallography Open Database, with 6 atoms in the primitive cell.", "Each ground state has the lowest of a few collinear magnetic orders, which needn't be the real crystal's.", "A method without structure_from relaxed the crystal itself. Its time sums all of its runs on this crystal, with any search of magnetic orders. A method with structure_from starts from that ground state, whose runs its time leaves out, and so does one with relaxed_again_from, which then relaxes the crystal by its own method. Runs on elements and free atoms, which many crystals share, are mostly left out too. Machines differ, so like runs' times can differ severalfold. K-points are counted before symmetry."], "measured": [{"quantity": "Sommerfeld coefficient", "value": 6.1, "conditions": "roughly, from the heat capacity", "source": "Brühwiler et al., arXiv:cond-mat/0602579, 2006"}], "calculated": {"the local density approximation": [{"method": "LDA's bands alone, averaged over about 0.1 eV", "program": "our DFT code", "values": {"Sommerfeld coefficient": 3.27}, "minus_measured": {"Sommerfeld coefficient": -2.83}, "volume_above_measured_percent": -4.2, "magnetic_order": "none", "vCPU_hours": 0.076, "longest_run": "Our DFT code, LDA single point (12 atoms, 160 k-points, spin-polarised, light settings): 7 s on 4 vCPUs (AMD EPYC)"}], "GGAs": [{"method": "AM05's bands alone, averaged over about 0.1 eV", "program": "VASP 6.6.1", "values": {"Sommerfeld coefficient": 3.32}, "minus_measured": {"Sommerfeld coefficient": -2.78}, "volume_above_measured_percent": -2.0, "magnetic_order": "none"}, {"method": "BLYP's bands alone, averaged over about 0.1 eV", "program": "our DFT code", "values": {"Sommerfeld coefficient": 3.55}, "minus_measured": {"Sommerfeld coefficient": -2.55}, "volume_above_measured_percent": 4.7, "magnetic_order": "none", "vCPU_hours": 0.081, "longest_run": "Our DFT code, BLYP single point (12 atoms, 160 k-points, spin-polarised, light settings): 8 s on 4 vCPUs (AMD EPYC)"}, {"method": "PBE's bands alone, averaged over about 0.1 eV", "program": "VASP 6.6.1", "values": {"Sommerfeld coefficient": 3.26}, "minus_measured": {"Sommerfeld coefficient": -2.84}, "volume_above_measured_percent": 1.4, "magnetic_order": "none"}, {"method": "PBE's bands alone, averaged over about 0.1 eV", "program": "our DFT code", "values": {"Sommerfeld coefficient": 3.35}, "minus_measured": {"Sommerfeld coefficient": -2.75}, "volume_above_measured_percent": 1.1, "magnetic_order": "none", "vCPU_hours": 0.077, "longest_run": "Our DFT code, PBE single point (12 atoms, 160 k-points, spin-polarised, light settings): 8 s on 4 vCPUs (AMD EPYC)"}, {"method": "PBEsol's bands alone, averaged over about 0.1 eV", "program": "our DFT code", "values": {"Sommerfeld coefficient": 3.27}, "minus_measured": {"Sommerfeld coefficient": -2.83}, "volume_above_measured_percent": -2.1, "magnetic_order": "none", "vCPU_hours": 0.078, "longest_run": "Our DFT code, PBEsol single point (12 atoms, 192 k-points, spin-polarised, light settings): 7 s on 4 vCPUs (AMD EPYC)"}, {"method": "PBEsol's bands alone, averaged over about 0.1 eV", "program": "VASP 6.6.1", "values": {"Sommerfeld coefficient": 3.26}, "minus_measured": {"Sommerfeld coefficient": -2.84}, "volume_above_measured_percent": -1.9, "magnetic_order": "none"}, {"method": "revPBE's bands alone, averaged over about 0.1 eV", "program": "our DFT code", "values": {"Sommerfeld coefficient": 3.44}, "minus_measured": {"Sommerfeld coefficient": -2.66}, "volume_above_measured_percent": 2.4, "magnetic_order": "none", "vCPU_hours": 0.08, "longest_run": "Our DFT code, revPBE single point (12 atoms, 160 k-points, spin-polarised, light settings): 8 s on 4 vCPUs (AMD EPYC)"}, {"method": "RPBE's bands alone, averaged over about 0.1 eV", "program": "our DFT code", "values": {"Sommerfeld coefficient": 3.47}, "minus_measured": {"Sommerfeld coefficient": -2.63}, "volume_above_measured_percent": 3.0, "magnetic_order": "none", "vCPU_hours": 0.083, "longest_run": "Our DFT code, RPBE single point (12 atoms, 160 k-points, spin-polarised, light settings): 9 s on 4 vCPUs (AMD EPYC)"}], "GGAs with dispersion forces": [{"method": "BEEF-vdW's bands alone, averaged over about 0.1 eV", "program": "VASP 6.6.1", "values": {"Sommerfeld coefficient": 3.08}, "minus_measured": {"Sommerfeld coefficient": -3.02}, "volume_above_measured_percent": 2.6, "magnetic_order": "none"}, {"method": "optB86b-vdW's bands alone, averaged over about 0.1 eV", "program": "VASP 6.6.1", "values": {"Sommerfeld coefficient": 3.1}, "minus_measured": {"Sommerfeld coefficient": -3.0}, "volume_above_measured_percent": -0.2, "magnetic_order": "none"}, {"method": "optB88-vdW's bands alone, averaged over about 0.1 eV", "program": "VASP 6.6.1", "values": {"Sommerfeld coefficient": 3.12}, "minus_measured": {"Sommerfeld coefficient": -2.98}, "volume_above_measured_percent": 1.1, "magnetic_order": "none"}, {"method": "PBE+D3's bands alone, averaged over about 0.1 eV", "program": "our DFT code", "values": {"Sommerfeld coefficient": 3.24}, "minus_measured": {"Sommerfeld coefficient": -2.86}, "volume_above_measured_percent": -0.2, "magnetic_order": "none", "vCPU_hours": 0.078, "longest_run": "Our DFT code, PBE+D3 relaxation (6 atoms, 588 k-points, 6 steps): 7 s on 4 vCPUs (AMD EPYC)"}, {"method": "rev-vdW-DF2's bands alone, averaged over about 0.1 eV", "program": "VASP 6.6.1", "values": {"Sommerfeld coefficient": 3.11}, "minus_measured": {"Sommerfeld coefficient": -2.99}, "volume_above_measured_percent": 0.0, "magnetic_order": "none"}, {"method": "revPBE+D3's bands alone, averaged over about 0.1 eV", "program": "our DFT code", "values": {"Sommerfeld coefficient": 3.2}, "minus_measured": {"Sommerfeld coefficient": -2.9}, "volume_above_measured_percent": -0.1, "magnetic_order": "none", "vCPU_hours": 0.081, "longest_run": "Our DFT code, revPBE+D3 single point (12 atoms, 160 k-points, spin-polarised, light settings): 8 s on 4 vCPUs (AMD EPYC)"}, {"method": "rVV10's bands alone, averaged over about 0.1 eV", "program": "VASP 6.6.1", "values": {"Sommerfeld coefficient": 3.06}, "minus_measured": {"Sommerfeld coefficient": -3.04}, "volume_above_measured_percent": 3.6, "magnetic_order": "none"}, {"method": "vdW-DF-cx's bands alone, averaged over about 0.1 eV", "program": "VASP 6.6.1", "values": {"Sommerfeld coefficient": 3.14}, "minus_measured": {"Sommerfeld coefficient": -2.96}, "volume_above_measured_percent": -1.1, "magnetic_order": "none"}, {"method": "vdW-DF2's bands alone, averaged over about 0.1 eV", "program": "VASP 6.6.1", "values": {"Sommerfeld coefficient": 3.24}, "minus_measured": {"Sommerfeld coefficient": -2.86}, "volume_above_measured_percent": 7.7, "magnetic_order": "none"}, {"method": "vdW-DF3-opt2's bands alone, averaged over about 0.1 eV", "program": "VASP 6.6.1", "values": {"Sommerfeld coefficient": 3.1}, "minus_measured": {"Sommerfeld coefficient": -3.0}, "volume_above_measured_percent": -0.3, "magnetic_order": "none"}], "meta-GGAs": [{"method": "LAK's bands alone, averaged over about 0.1 eV", "program": "VASP 6.6.1", "qualified_as": {"Sommerfeld coefficient": "since those have a gap"}, "values": {"Sommerfeld coefficient": 0.0}, "minus_measured": {"Sommerfeld coefficient": -6.1}, "volume_above_measured_percent": 4.1, "magnetic_order": "antiferromagnetic"}, {"method": "MS2's bands alone, averaged over about 0.1 eV", "program": "VASP 6.6.1", "values": {"Sommerfeld coefficient": 2.3}, "minus_measured": {"Sommerfeld coefficient": -3.8}, "volume_above_measured_percent": -1.4, "magnetic_order": "none"}, {"method": "revTPSS's bands alone, averaged over about 0.1 eV", "program": "VASP 6.6.1", "values": {"Sommerfeld coefficient": 2.72}, "minus_measured": {"Sommerfeld coefficient": -3.38}, "volume_above_measured_percent": -0.3, "magnetic_order": "none"}, {"method": "r²SCAN's bands alone, averaged over about 0.1 eV", "program": "our DFT code", "values": {"Sommerfeld coefficient": 2.49}, "minus_measured": {"Sommerfeld coefficient": -3.61}, "volume_above_measured_percent": -1.2, "magnetic_order": "none", "vCPU_hours": 0.2, "longest_run": "Our DFT code, r²SCAN single point with band energies (6 atoms, 686 k-points, bands at 312 k-points): 16 s on 4 vCPUs (Intel Xeon Platinum 8259CL)"}, {"method": "r²SCAN's bands alone, averaged over about 0.1 eV", "program": "VASP 6.6.1", "qualified_as": {"Sommerfeld coefficient": "in its own antiferromagnetic order"}, "notes": ["The ground state's runs didn't search the filling of the open d or f shell, so a state of lower energy, perhaps with a gap, may have been missed."], "values": {"Sommerfeld coefficient": 2.23}, "minus_measured": {"Sommerfeld coefficient": -3.87}, "volume_above_measured_percent": -0.4, "magnetic_order": "antiferromagnetic"}, {"method": "r²SCAN+D3's bands alone, averaged over about 0.1 eV", "program": "our DFT code", "values": {"Sommerfeld coefficient": 2.47}, "minus_measured": {"Sommerfeld coefficient": -3.63}, "volume_above_measured_percent": -1.7, "magnetic_order": "none", "vCPU_hours": 0.17, "longest_run": "Our DFT code, r²SCAN+D3 single point (12 atoms, 192 k-points, spin-polarised, light settings): 11 s on 4 vCPUs (AMD EPYC)"}, {"method": "r²SCAN+D4's bands alone, averaged over about 0.1 eV", "program": "our DFT code", "values": {"Sommerfeld coefficient": 2.47}, "minus_measured": {"Sommerfeld coefficient": -3.63}, "volume_above_measured_percent": -1.6, "magnetic_order": "none", "vCPU_hours": 0.19, "longest_run": "Our DFT code, r²SCAN+D4 single point (12 atoms, 160 k-points, spin-polarised, light settings): 11 s on 4 vCPUs (AMD EPYC)"}, {"method": "r²SCAN+rVV10's bands alone, averaged over about 0.1 eV", "program": "our DFT code", "values": {"Sommerfeld coefficient": 2.44}, "minus_measured": {"Sommerfeld coefficient": -3.66}, "volume_above_measured_percent": -1.9, "magnetic_order": "none", "vCPU_hours": 0.24, "longest_run": "Our DFT code, r²SCAN+rVV10 single point (12 atoms, 192 k-points, spin-polarised, light settings): 13 s on 16 vCPUs (Intel Xeon)"}, {"method": "SCAN's bands alone, averaged over about 0.1 eV", "program": "VASP 6.6.1", "qualified_as": {"Sommerfeld coefficient": "in its own antiferromagnetic order"}, "notes": ["The ground state's runs didn't search the filling of the open d or f shell, so a state of lower energy, perhaps with a gap, may have been missed."], "values": {"Sommerfeld coefficient": 1.86}, "minus_measured": {"Sommerfeld coefficient": -4.24}, "volume_above_measured_percent": -1.4, "magnetic_order": "antiferromagnetic, undecided"}], "hybrid functionals": [{"method": "B3LYP's bands alone, averaged over about 0.1 eV", "program": "our DFT code", "qualified_as": {"Sommerfeld coefficient": "since those have a gap"}, "values": {"Sommerfeld coefficient": 0.0}, "minus_measured": {"Sommerfeld coefficient": -6.1}, "volume_above_measured_percent": 2.8, "magnetic_order": "antiferromagnetic", "vCPU_hours": 8.7, "longest_run": "Our DFT code, B3LYP single point with band energies (6 atoms, 250 k-points, bands at 17 k-points, spin-polarised): 4.1 min on 16 vCPUs (Intel Xeon)"}, {"method": "HSE06's bands alone, averaged over about 0.1 eV", "program": "our DFT code", "qualified_as": {"Sommerfeld coefficient": "since those have a gap"}, "values": {"Sommerfeld coefficient": 0.0}, "minus_measured": {"Sommerfeld coefficient": -6.1}, "volume_above_measured_percent": -0.4, "magnetic_order": "antiferromagnetic", "vCPU_hours": 3.5, "longest_run": "Our DFT code, HSE06 single point (6 atoms, 250 k-points, spin-polarised): 3.4 min on 16 vCPUs (Intel Xeon)"}, {"method": "HSE06's bands alone, averaged over about 0.1 eV", "program": "VASP 6.6.1", "qualified_as": {"Sommerfeld coefficient": "since those have a gap"}, "values": {"Sommerfeld coefficient": 0.0}, "minus_measured": {"Sommerfeld coefficient": -6.1}, "volume_above_measured_percent": -0.3, "magnetic_order": "antiferromagnetic"}, {"method": "HSE06+D3's bands alone, averaged over about 0.1 eV", "program": "our DFT code", "qualified_as": {"Sommerfeld coefficient": "since those have a gap"}, "values": {"Sommerfeld coefficient": 0.0}, "minus_measured": {"Sommerfeld coefficient": -6.1}, "volume_above_measured_percent": -1.7, "magnetic_order": "antiferromagnetic", "vCPU_hours": 2.9, "longest_run": "Our DFT code, HSE06+D3 relaxation (6 atoms, 250 k-points, spin-polarised, 4 steps): 2.2 min on 16 vCPUs (AMD EPYC)"}, {"method": "HSEsol's bands alone, averaged over about 0.1 eV", "program": "our DFT code", "qualified_as": {"Sommerfeld coefficient": "since those have a gap"}, "values": {"Sommerfeld coefficient": 0.0}, "minus_measured": {"Sommerfeld coefficient": -6.1}, "volume_above_measured_percent": -2.4, "magnetic_order": "antiferromagnetic", "vCPU_hours": 4.0, "longest_run": "Our DFT code, HSEsol single point (6 atoms, 250 k-points, spin-polarised): 2.9 min on 16 vCPUs (Intel Xeon)"}, {"method": "PBE0's bands alone, averaged over about 0.1 eV", "program": "our DFT code", "qualified_as": {"Sommerfeld coefficient": "since those have a gap"}, "values": {"Sommerfeld coefficient": 0.0}, "minus_measured": {"Sommerfeld coefficient": -6.1}, "volume_above_measured_percent": -0.3, "magnetic_order": "antiferromagnetic", "vCPU_hours": 4.6, "longest_run": "Our DFT code, PBE0 relaxation (6 atoms, 250 k-points, spin-polarised, 5 steps): 4.9 min on 16 vCPUs (AMD EPYC)"}, {"method": "r²SCAN0's bands alone, averaged over about 0.1 eV", "program": "our DFT code", "qualified_as": {"Sommerfeld coefficient": "since those have a gap"}, "values": {"Sommerfeld coefficient": 0.0}, "minus_measured": {"Sommerfeld coefficient": -6.1}, "volume_above_measured_percent": -1.0, "magnetic_order": "antiferromagnetic", "vCPU_hours": 3.7, "longest_run": "Our DFT code, r²SCAN0 single point (6 atoms, 250 k-points, spin-polarised): 3.5 min on 16 vCPUs (Intel Xeon)"}, {"method": "r²SCANh's bands alone, averaged over about 0.1 eV", "program": "our DFT code", "qualified_as": {"Sommerfeld coefficient": "since those have a gap"}, "values": {"Sommerfeld coefficient": 0.0}, "minus_measured": {"Sommerfeld coefficient": -6.1}, "volume_above_measured_percent": -0.2, "magnetic_order": "antiferromagnetic", "vCPU_hours": 6.9, "longest_run": "Our DFT code, r²SCANh relaxation (6 atoms, 250 k-points, spin-polarised, 4 steps): 3.3 min on 16 vCPUs (Intel Xeon)"}]}, "without_a_value": [{"methods": ["r²SCAN in ABINIT"]}, {"methods": ["r²SCAN-L in VASP"], "why": "Our set-up doesn't run it."}, {"methods": ["OFR2 in VASP"], "why": "Our set-up doesn't run it."}]}